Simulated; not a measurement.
{"formula": "LiCuVO4", "space_group": "Imma", "property": "magnetic order and moments", "units": {"spin moment of Cu": "μB"}, "notes": ["A real order can be non-collinear, or repeat over a longer distance than any of the few arrangements that are calculated.", "An ordered moment that is measured by neutrons includes the orbital part, and in an antiferromagnet is lowered by zero-point fluctuations of the spins, while a calculated one is the spin within a sphere.", "An atom's calculated moment is the spin within a sphere whose radius is about 0.4 of its shortest bond. That isn't what is measured: in an ionic crystal it leaves out part of the ion's spin, a tenth in one test. So no difference from a measured moment is worked out.", "A calculated order is given here only by its sort, so an antiferromagnetic one may have another pattern than the measured one.", "The measured volume is a single paper's, mostly at room temperature, and other papers' can differ from it by 1 or 2%.", "A ground state's spin moment of Cu is of the spin within an atomic sphere.", "The starting structure is a measured one from the Crystallography Open Database, with 14 atoms in the primitive cell.", "The ground states with a U are in r²SCAN+U (U = 3 eV on Cu and 1 eV on V) and PBE+U (U = 2.4 eV on V).", "Each ground state has the lowest of a few collinear magnetic orders, which needn't be the real crystal's.", "A method without structure_from relaxed the crystal itself. Its time sums all of its runs on this crystal, with any search of magnetic orders. A method with structure_from starts from that ground state, whose runs its time leaves out, and so does one with relaxed_again_from, which then relaxes the crystal by its own method. Runs on elements and free atoms, which many crystals share, are mostly left out too. Machines differ, so like runs' times can differ severalfold. K-points are counted before symmetry."], "measured": [{"quantity": "magnetic order of Cu", "value": "antiferromagnetic", "conditions": "of the Cu moments, in an incommensurate planar spiral, by neutron diffraction, at low temperature", "source": "quoted by Büttgen et al., arXiv:0912.4376, 2009"}, {"quantity": "ordered moment of Cu", "value": 0.31, "conditions": "by neutron diffraction, on a single crystal", "source": "quoted by Büttgen et al., arXiv:cond-mat/0701083, 2007"}], "calculated": {"the local density approximation": [{"method": "LDA", "program": "dft", "values": {"magnetic order of Cu": "antiferromagnetic", "spin moment of Cu": 0.53}, "volume_above_measured_percent": -6.8, "vCPU_hours": 2.1, "longest_run": "LDA single point (28 atoms, 500 k-points, spin-polarised): 1.9 min on 16 vCPUs (Intel Xeon)"}], "GGAs": [{"method": "BLYP", "program": "dft", "caution": "Some of these results are doubtful; see the notes after them.", "values": {"magnetic order of Cu": "antiferromagnetic", "spin moment of Cu": 0.55}, "volume_above_measured_percent": 23.8, "vCPU_hours": 1.7, "longest_run": "BLYP single point with band energies (28 atoms, 128 k-points, bands at 141 k-points, spin-polarised): 77 s on 16 vCPUs (AMD EPYC)", "notes_on_the_results": {"notes": ["Its relaxation moved far from the starting structure, so its bonding may differ from the real crystal's."]}}, {"method": "PBE", "program": "dft", "values": {"magnetic order of Cu": "antiferromagnetic", "spin moment of Cu": 0.57}, "volume_above_measured_percent": 4.3, "vCPU_hours": 0.97, "longest_run": "PBE single point (28 atoms, 54 k-points, spin-polarised, light settings): 46 s on 4 vCPUs (AMD EPYC)"}, {"method": "PBEsol", "program": "dft", "values": {"magnetic order of Cu": "antiferromagnetic", "spin moment of Cu": 0.56}, "volume_above_measured_percent": -2.0, "vCPU_hours": 0.88, "longest_run": "PBEsol single point with band energies (28 atoms, 192 k-points, bands at 131 k-points, spin-polarised): 52 s on 16 vCPUs (AMD EPYC)"}, {"method": "revPBE", "program": "dft", "caution": "Some of these results are doubtful; see the notes after them.", "values": {"magnetic order of Cu": "antiferromagnetic", "spin moment of Cu": 0.56}, "volume_above_measured_percent": 24.2, "vCPU_hours": 1.9, "longest_run": "revPBE single point with band energies (28 atoms, 128 k-points, bands at 141 k-points, spin-polarised): 76 s on 16 vCPUs (AMD EPYC)", "notes_on_the_results": {"notes": ["Its relaxation moved far from the starting structure, so its bonding may differ from the real crystal's."]}}, {"method": "RPBE", "program": "dft", "caution": "Some of these results are doubtful; see the notes after them.", "values": {"magnetic order of Cu": "antiferromagnetic", "spin moment of Cu": 0.56}, "volume_above_measured_percent": 29.1, "vCPU_hours": 2.0, "longest_run": "RPBE single point with band energies (28 atoms, 128 k-points, bands at 109 k-points, spin-polarised): 3.3 min on 16 vCPUs (Intel Xeon)", "notes_on_the_results": {"notes": ["Its relaxation moved far from the starting structure, so its bonding may differ from the real crystal's."]}}], "GGAs with dispersion forces": [{"method": "PBE+D3", "program": "dft", "values": {"magnetic order of Cu": "antiferromagnetic", "spin moment of Cu": 0.58}, "volume_above_measured_percent": -0.8, "vCPU_hours": 0.99, "longest_run": "PBE+D3 single point (28 atoms, 54 k-points, spin-polarised, light settings): 44 s on 4 vCPUs (AMD EPYC)"}, {"method": "revPBE+D3", "program": "dft", "values": {"magnetic order of Cu": "antiferromagnetic", "spin moment of Cu": 0.59}, "volume_above_measured_percent": -1.2, "vCPU_hours": 0.98, "longest_run": "revPBE+D3 single point with band energies (28 atoms, 192 k-points, bands at 132 k-points, spin-polarised): 54 s on 16 vCPUs (AMD EPYC)"}], "meta-GGAs": [{"method": "r²SCAN", "program": "dft", "values": {"magnetic order of Cu": "antiferromagnetic", "spin moment of Cu": 0.67}, "volume_above_measured_percent": -1.6, "vCPU_hours": 1.2, "longest_run": "r²SCAN single point with band energies (28 atoms, 192 k-points, bands at 80 k-points, spin-polarised): 53 s on 16 vCPUs (AMD EPYC)"}, {"method": "r²SCAN+D3", "program": "dft", "values": {"magnetic order of Cu": "antiferromagnetic", "spin moment of Cu": 0.67}, "volume_above_measured_percent": -3.3, "vCPU_hours": 1.1, "longest_run": "r²SCAN+D3 single point with band energies (28 atoms, 192 k-points, bands at 154 k-points, spin-polarised): 64 s on 16 vCPUs (AMD EPYC)"}, {"method": "r²SCAN+D4", "program": "dft", "values": {"magnetic order of Cu": "antiferromagnetic", "spin moment of Cu": 0.67}, "volume_above_measured_percent": -2.6, "vCPU_hours": 1.1, "longest_run": "r²SCAN+D4 single point with band energies (28 atoms, 192 k-points, bands at 80 k-points, spin-polarised): 37 s on 16 vCPUs (AMD EPYC)"}, {"method": "r²SCAN+rVV10", "program": "dft", "values": {"magnetic order of Cu": "antiferromagnetic", "spin moment of Cu": 0.67}, "volume_above_measured_percent": -3.0, "vCPU_hours": 1.4, "longest_run": "r²SCAN+rVV10 single point with band energies (28 atoms, 192 k-points, bands at 154 k-points, spin-polarised): 68 s on 16 vCPUs (AMD EPYC)"}], "functionals with a Hubbard U": [{"method": "PBE+U", "program": "dft", "values": {"magnetic order of Cu": "antiferromagnetic", "spin moment of Cu": 0.57}, "volume_above_measured_percent": 4.6, "vCPU_hours": 1.2, "longest_run": "PBE+U single point with band energies (28 atoms, 128 k-points, bands at 132 k-points, spin-polarised): 59 s on 16 vCPUs (AMD EPYC)"}, {"method": "r²SCAN+U", "program": "dft", "values": {"magnetic order of Cu": "antiferromagnetic", "spin moment of Cu": 0.71}, "volume_above_measured_percent": -1.3, "vCPU_hours": 1.6, "longest_run": "r²SCAN+U single point with band energies (28 atoms, 160 k-points, bands at 80 k-points, spin-polarised): 98 s on 16 vCPUs (AMD EPYC)"}], "hybrid functionals": [{"method": "B3LYP", "program": "dft", "qualified_as": {"magnetic order of Cu": "undecided"}, "values": {"magnetic order of Cu": "antiferromagnetic", "spin moment of Cu": 0.72}, "volume_above_measured_percent": 4.8, "vCPU_hours": 7.2, "longest_run": "B3LYP relaxation (28 atoms, 32 k-points, spin-polarised, 8 steps): 8.1 min on 16 vCPUs (Intel Xeon)"}, {"method": "HSE06", "program": "dft", "qualified_as": {"magnetic order of Cu": "undecided"}, "values": {"magnetic order of Cu": "antiferromagnetic", "spin moment of Cu": 0.75}, "volume_above_measured_percent": -0.1, "vCPU_hours": 6.5, "longest_run": "HSE06 single point (28 atoms, 32 k-points, spin-polarised): 8.1 min on 16 vCPUs (Intel Xeon)"}, {"method": "HSE06+D3", "program": "dft", "qualified_as": {"magnetic order of Cu": "undecided"}, "values": {"magnetic order of Cu": "antiferromagnetic", "spin moment of Cu": 0.76}, "volume_above_measured_percent": -4.5, "vCPU_hours": 4.9, "longest_run": "HSE06+D3 single point (28 atoms, 32 k-points, spin-polarised): 4.0 min on 16 vCPUs (AMD EPYC)"}, {"method": "HSEsol", "program": "dft", "qualified_as": {"magnetic order of Cu": "undecided"}, "values": {"magnetic order of Cu": "antiferromagnetic", "spin moment of Cu": 0.75}, "volume_above_measured_percent": -3.9, "vCPU_hours": 15, "longest_run": "HSEsol relaxation (28 atoms, 32 k-points, spin-polarised, 6 steps): 27 min on 16 vCPUs (Intel Xeon)"}, {"method": "PBE0", "program": "dft", "qualified_as": {"magnetic order of Cu": "undecided"}, "values": {"magnetic order of Cu": "antiferromagnetic", "spin moment of Cu": 0.76}, "volume_above_measured_percent": -0.3, "vCPU_hours": 7.0, "longest_run": "PBE0 single point (28 atoms, 32 k-points, spin-polarised): 8.2 min on 16 vCPUs (Intel Xeon)"}, {"method": "r²SCAN0", "program": "dft", "qualified_as": {"magnetic order of Cu": "its energy against the other sort of order wasn't established"}, "values": {"magnetic order of Cu": "ferromagnetic", "spin moment of Cu": 0.8}, "volume_above_measured_percent": -3.2, "vCPU_hours": 4.7, "longest_run": "r²SCAN0 single point (28 atoms, 32 k-points, spin-polarised): 4.2 min on 16 vCPUs (AMD EPYC)"}, {"method": "r²SCANh", "program": "dft", "qualified_as": {"magnetic order of Cu": "undecided"}, "values": {"magnetic order of Cu": "antiferromagnetic", "spin moment of Cu": 0.73}, "volume_above_measured_percent": -2.1, "vCPU_hours": 5.5, "longest_run": "r²SCANh relaxation (28 atoms, 32 k-points, spin-polarised, 5 steps): 4.8 min on 16 vCPUs (Intel Xeon)"}]}, "notes_on_the_results": {"notes": ["A ground state's magnetic order of Cu is among collinear orders.", "A hybrid's magnetic order of Cu is among a few collinear orders from r²SCAN's search."]}}